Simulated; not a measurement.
{"formula": "Ni3TeO6", "space_group": "R3", "property": "cell", "units": {"volume": "Å³ per atom", "a": "Å", "c": "Å"}, "notes": ["The measured volume is a single paper's, mostly at room temperature, and other papers' can differ from it by 1 or 2%.", "A calculated cell leaves out zero-point and thermal expansion, unless its method names them.", "The starting structure is a measured one from the Crystallography Open Database, with 10 atoms in the primitive cell.", "The ground states with a U are in r²SCAN+U (U = 2.4 eV on Ni) and PBE+U (U = 6.2 eV on Ni).", "Each ground state has the lowest of a few collinear magnetic orders, which needn't be the real crystal's.", "A method without structure_from relaxed the crystal itself. Its time sums all of its runs on this crystal, with any search of magnetic orders. A method with structure_from starts from that ground state, whose runs its time leaves out, and so does one with relaxed_again_from, which then relaxes the crystal by its own method. Runs on elements and free atoms, which many crystals share, are mostly left out too. Machines differ, so like runs' times can differ severalfold. K-points are counted before symmetry."], "measured": [{"quantity": "volume", "value": 10.37, "conditions": "at 292 K", "source": "Becker and Berger, Acta Crystallographica E, 2006; COD 2211031"}, {"quantity": "a", "value": 5.109, "conditions": "at 292 K", "source": "Becker and Berger, Acta Crystallographica E, 2006; COD 2211031"}, {"quantity": "c", "value": 13.767, "conditions": "at 292 K", "source": "Becker and Berger, Acta Crystallographica E, 2006; COD 2211031"}], "calculated": {"the local density approximation": [{"method": "LDA", "program": "our DFT code", "notes": ["The ground state's runs didn't search the filling of the open d or f shell, so a state of lower energy, perhaps with a gap, may have been missed."], "values": {"volume": 9.83, "a": 5.009, "c": 13.572}, "minus_measured": {"volume": -0.54, "a": -0.1, "c": -0.195}, "volume_above_measured_percent": -5.2, "magnetic_order": "ferrimagnetic", "vCPU_hours": 1.4, "longest_run": "Our DFT code, LDA single point (10 atoms, 10×10×10 k-mesh, spin-polarised): 35 s on 16 vCPUs (AMD EPYC)"}], "GGAs": [{"method": "AM05", "program": "VASP 6.6.1", "values": {"volume": 10.21, "a": 5.066, "c": 13.782}, "minus_measured": {"volume": -0.16, "a": -0.043, "c": 0.015}, "volume_above_measured_percent": -1.6, "magnetic_order": "ferrimagnetic"}, {"method": "BLYP", "program": "our DFT code", "values": {"volume": 11.08, "a": 5.21, "c": 14.149}, "minus_measured": {"volume": 0.71, "a": 0.101, "c": 0.382}, "volume_above_measured_percent": 6.9, "magnetic_order": "ferrimagnetic", "vCPU_hours": 0.7, "longest_run": "Our DFT code, BLYP single point (10 atoms, 8×8×8 k-mesh, spin-polarised): 33 s on 4 vCPUs (Intel Xeon)"}, {"method": "PBE", "program": "VASP 6.6.1", "values": {"volume": 10.68, "a": 5.146, "c": 13.965}, "minus_measured": {"volume": 0.31, "a": 0.037, "c": 0.198}, "volume_above_measured_percent": 2.9, "magnetic_order": "ferrimagnetic"}, {"method": "PBE", "program": "our DFT code", "values": {"volume": 10.67, "a": 5.145, "c": 13.961}, "minus_measured": {"volume": 0.3, "a": 0.036, "c": 0.194}, "volume_above_measured_percent": 2.8, "magnetic_order": "ferrimagnetic", "vCPU_hours": 0.77, "longest_run": "Our DFT code, PBE single point (10 atoms, 8×8×8 k-mesh, spin-polarised): 32 s on 4 vCPUs (Intel Xeon)"}, {"method": "PBEsol", "program": "our DFT code", "values": {"volume": 10.19, "a": 5.069, "c": 13.741}, "minus_measured": {"volume": -0.18, "a": -0.04, "c": -0.026}, "volume_above_measured_percent": -1.8, "magnetic_order": "ferrimagnetic", "vCPU_hours": 0.75, "longest_run": "Our DFT code, PBEsol single point (10 atoms, 8×8×8 k-mesh, spin-polarised): 31 s on 4 vCPUs (Intel Xeon)"}, {"method": "PBEsol", "program": "VASP 6.6.1", "values": {"volume": 10.2, "a": 5.071, "c": 13.749}, "minus_measured": {"volume": -0.17, "a": -0.038, "c": -0.018}, "volume_above_measured_percent": -1.6, "magnetic_order": "ferrimagnetic"}, {"method": "revPBE", "program": "our DFT code", "values": {"volume": 10.93, "a": 5.183, "c": 14.09}, "minus_measured": {"volume": 0.56, "a": 0.074, "c": 0.323}, "volume_above_measured_percent": 5.4, "magnetic_order": "ferrimagnetic", "vCPU_hours": 0.83, "longest_run": "Our DFT code, revPBE single point (10 atoms, 8×8×8 k-mesh, spin-polarised): 32 s on 4 vCPUs (Intel Xeon)"}, {"method": "RPBE", "program": "our DFT code", "values": {"volume": 11.03, "a": 5.198, "c": 14.14}, "minus_measured": {"volume": 0.66, "a": 0.089, "c": 0.373}, "volume_above_measured_percent": 6.3, "magnetic_order": "ferrimagnetic", "vCPU_hours": 0.78, "longest_run": "Our DFT code, RPBE single point (10 atoms, 8×8×8 k-mesh, spin-polarised): 34 s on 4 vCPUs (Intel Xeon)"}], "GGAs with dispersion forces": [{"method": "BEEF-vdW", "program": "VASP 6.6.1", "values": {"volume": 10.86, "a": 5.181, "c": 14.02}, "minus_measured": {"volume": 0.49, "a": 0.072, "c": 0.253}, "volume_above_measured_percent": 4.7, "magnetic_order": "ferrimagnetic"}, {"method": "optB86b-vdW", "program": "VASP 6.6.1", "values": {"volume": 10.43, "a": 5.113, "c": 13.814}, "minus_measured": {"volume": 0.06, "a": 0.004, "c": 0.047}, "volume_above_measured_percent": 0.5, "magnetic_order": "ferrimagnetic"}, {"method": "optB88-vdW", "program": "VASP 6.6.1", "values": {"volume": 10.56, "a": 5.136, "c": 13.87}, "minus_measured": {"volume": 0.19, "a": 0.027, "c": 0.103}, "volume_above_measured_percent": 1.8, "magnetic_order": "ferrimagnetic"}, {"method": "PBE+D3", "program": "our DFT code", "caution": "Some of these results are doubtful; see the notes after them.", "values": {"volume": 10.46, "a": 5.118, "c": 13.838}, "minus_measured": {"volume": 0.09, "a": 0.009, "c": 0.071}, "volume_above_measured_percent": 0.9, "magnetic_order": "ferrimagnetic", "vCPU_hours": 0.74, "longest_run": "Our DFT code, PBE+D3 single point (10 atoms, 8×8×8 k-mesh, spin-polarised): 32 s on 4 vCPUs (Intel Xeon)", "notes_on_the_results": {"notes": ["D3's coefficients change steeply with this crystal's size, which may have given it a false cell, energy, modulus or magnetic order."]}}, {"method": "rev-vdW-DF2", "program": "VASP 6.6.1", "values": {"volume": 10.46, "a": 5.118, "c": 13.828}, "minus_measured": {"volume": 0.09, "a": 0.009, "c": 0.061}, "volume_above_measured_percent": 0.8, "magnetic_order": "ferrimagnetic"}, {"method": "revPBE+D3", "program": "our DFT code", "caution": "Some of these results are doubtful; see the notes after them.", "values": {"volume": 10.5, "a": 5.128, "c": 13.83}, "minus_measured": {"volume": 0.13, "a": 0.019, "c": 0.063}, "volume_above_measured_percent": 1.2, "magnetic_order": "ferrimagnetic", "vCPU_hours": 0.98, "longest_run": "Our DFT code, revPBE+D3 single point (10 atoms, 8×8×8 k-mesh, spin-polarised): 31 s on 4 vCPUs (Intel Xeon)", "notes_on_the_results": {"notes": ["D3's coefficients change steeply with this crystal's size, which may have given it a false cell, energy, modulus or magnetic order."]}}, {"method": "rVV10", "program": "VASP 6.6.1", "values": {"volume": 10.81, "a": 5.18, "c": 13.962}, "minus_measured": {"volume": 0.44, "a": 0.071, "c": 0.195}, "volume_above_measured_percent": 4.2, "magnetic_order": "ferrimagnetic"}, {"method": "vdW-DF-cx", "program": "VASP 6.6.1", "values": {"volume": 10.3, "a": 5.092, "c": 13.763}, "minus_measured": {"volume": -0.07, "a": -0.017, "c": -0.004}, "volume_above_measured_percent": -0.7, "magnetic_order": "ferrimagnetic"}, {"method": "vdW-DF2", "program": "VASP 6.6.1", "values": {"volume": 11.37, "a": 5.264, "c": 14.215}, "minus_measured": {"volume": 1.0, "a": 0.155, "c": 0.448}, "volume_above_measured_percent": 9.6, "magnetic_order": "ferrimagnetic"}, {"method": "vdW-DF3-opt2", "program": "VASP 6.6.1", "values": {"volume": 10.41, "a": 5.111, "c": 13.803}, "minus_measured": {"volume": 0.04, "a": 0.002, "c": 0.036}, "volume_above_measured_percent": 0.3, "magnetic_order": "ferrimagnetic"}], "meta-GGAs": [{"method": "LAK", "program": "VASP 6.6.1", "values": {"volume": 10.66, "a": 5.157, "c": 13.889}, "minus_measured": {"volume": 0.29, "a": 0.048, "c": 0.122}, "volume_above_measured_percent": 2.8, "magnetic_order": "antiferromagnetic, undecided"}, {"method": "MS2", "program": "VASP 6.6.1", "values": {"volume": 10.32, "a": 5.097, "c": 13.766}, "minus_measured": {"volume": -0.05, "a": -0.012, "c": -0.001}, "volume_above_measured_percent": -0.5, "magnetic_order": "ferrimagnetic, undecided"}, {"method": "revTPSS", "program": "VASP 6.6.1", "values": {"volume": 10.39, "a": 5.107, "c": 13.805}, "minus_measured": {"volume": 0.02, "a": -0.002, "c": 0.038}, "volume_above_measured_percent": 0.2, "magnetic_order": "ferrimagnetic"}, {"method": "r²SCAN", "program": "our DFT code", "values": {"volume": 10.34, "a": 5.101, "c": 13.764}, "minus_measured": {"volume": -0.03, "a": -0.008, "c": -0.003}, "volume_above_measured_percent": -0.3, "magnetic_order": "antiferromagnetic, undecided", "vCPU_hours": 0.95, "longest_run": "Our DFT code, r²SCAN single point (20 atoms, 256 k-points, spin-polarised): 2.6 min on 4 vCPUs (AMD EPYC 7R43)"}, {"method": "r²SCAN", "program": "VASP 6.6.1", "values": {"volume": 10.33, "a": 5.097, "c": 13.772}, "minus_measured": {"volume": -0.04, "a": -0.012, "c": 0.005}, "volume_above_measured_percent": -0.4, "magnetic_order": "ferrimagnetic, undecided"}, {"method": "r²SCAN+D3", "program": "our DFT code", "values": {"volume": 10.25, "a": 5.089, "c": 13.712}, "minus_measured": {"volume": -0.12, "a": -0.02, "c": -0.055}, "volume_above_measured_percent": -1.2, "magnetic_order": "antiferromagnetic", "vCPU_hours": 0.82, "longest_run": "Our DFT code, r²SCAN+D3 single point (20 atoms, 32 k-points, spin-polarised, light settings): 23 s on 4 vCPUs (Intel Xeon)"}, {"method": "r²SCAN+D4", "program": "our DFT code", "values": {"volume": 10.26, "a": 5.089, "c": 13.719}, "minus_measured": {"volume": -0.11, "a": -0.02, "c": -0.048}, "volume_above_measured_percent": -1.1, "magnetic_order": "antiferromagnetic", "vCPU_hours": 0.88, "longest_run": "Our DFT code, r²SCAN+D4 single point with band energies (20 atoms, 256 k-points, bands at 46 k-points, spin-polarised): 46 s on 16 vCPUs (AMD EPYC)"}, {"method": "r²SCAN+rVV10", "program": "our DFT code", "values": {"volume": 10.24, "a": 5.088, "c": 13.703}, "minus_measured": {"volume": -0.13, "a": -0.021, "c": -0.064}, "volume_above_measured_percent": -1.3, "magnetic_order": "antiferromagnetic", "vCPU_hours": 1.1, "longest_run": "Our DFT code, r²SCAN+rVV10 single point with band energies (20 atoms, 256 k-points, bands at 46 k-points, spin-polarised): 44 s on 16 vCPUs (AMD EPYC)"}], "functionals with a Hubbard U": [{"method": "PBE+U", "program": "our DFT code", "values": {"volume": 10.95, "a": 5.198, "c": 14.036}, "minus_measured": {"volume": 0.58, "a": 0.089, "c": 0.269}, "volume_above_measured_percent": 5.5, "magnetic_order": "ferrimagnetic", "vCPU_hours": 0.7, "longest_run": "Our DFT code, PBE+U single point (10 atoms, 7×7×7 k-mesh, spin-polarised): 33 s on 4 vCPUs (Intel Xeon)"}, {"method": "r²SCAN+U", "program": "our DFT code", "values": {"volume": 10.43, "a": 5.117, "c": 13.805}, "minus_measured": {"volume": 0.06, "a": 0.008, "c": 0.038}, "volume_above_measured_percent": 0.6, "magnetic_order": "antiferromagnetic", "vCPU_hours": 1.1, "longest_run": "Our DFT code, r²SCAN+U single point (20 atoms, 32 k-points, spin-polarised, light settings): 38 s on 4 vCPUs (Intel Xeon Platinum 8259CL)"}], "hybrid functionals": [{"method": "B3LYP", "program": "our DFT code", "values": {"volume": 10.7, "a": 5.156, "c": 13.946}, "minus_measured": {"volume": 0.33, "a": 0.047, "c": 0.179}, "volume_above_measured_percent": 3.2, "magnetic_order": "antiferromagnetic, undecided", "vCPU_hours": 3.0, "longest_run": "Our DFT code, r²SCAN single point (20 atoms, 256 k-points, spin-polarised): 2.6 min on 4 vCPUs (AMD EPYC 7R43)"}, {"method": "HSE06", "program": "our DFT code", "values": {"volume": 10.38, "a": 5.104, "c": 13.799}, "minus_measured": {"volume": 0.01, "a": -0.005, "c": 0.032}, "volume_above_measured_percent": 0.0, "magnetic_order": "antiferromagnetic, undecided", "vCPU_hours": 2.7, "longest_run": "Our DFT code, r²SCAN single point (20 atoms, 256 k-points, spin-polarised): 2.6 min on 4 vCPUs (AMD EPYC 7R43)"}, {"method": "HSE06+D3", "program": "our DFT code", "caution": "Some of these results are doubtful; see the notes after them.", "values": {"volume": 10.17, "a": 5.076, "c": 13.68}, "minus_measured": {"volume": -0.2, "a": -0.033, "c": -0.087}, "volume_above_measured_percent": -1.9, "magnetic_order": "antiferromagnetic", "vCPU_hours": 3.1, "longest_run": "Our DFT code, HSE06+D3 single point (20 atoms, 32 k-points, spin-polarised): 2.3 min on 16 vCPUs (AMD EPYC)", "notes_on_the_results": {"notes": ["D3's coefficients change steeply with this crystal's size, which may have given it a false cell, energy, modulus or magnetic order."]}}, {"method": "HSEsol", "program": "our DFT code", "values": {"volume": 10.06, "a": 5.054, "c": 13.649}, "minus_measured": {"volume": -0.31, "a": -0.055, "c": -0.118}, "volume_above_measured_percent": -3.0, "magnetic_order": "antiferromagnetic, undecided", "vCPU_hours": 4.9, "longest_run": "Our DFT code, HSEsol relaxation (20 atoms, 32 k-points, spin-polarised, 5 steps): 5.0 min on 16 vCPUs (AMD EPYC)"}, {"method": "PBE0", "program": "our DFT code", "values": {"volume": 10.37, "a": 5.103, "c": 13.792}, "minus_measured": {"volume": 0.0, "a": -0.006, "c": 0.025}, "volume_above_measured_percent": 0.0, "magnetic_order": "antiferromagnetic, undecided", "vCPU_hours": 3.1, "longest_run": "Our DFT code, r²SCAN single point (20 atoms, 256 k-points, spin-polarised): 2.6 min on 4 vCPUs (AMD EPYC 7R43)"}, {"method": "r²SCAN0", "program": "our DFT code", "values": {"volume": 10.21, "a": 5.077, "c": 13.715}, "minus_measured": {"volume": -0.16, "a": -0.032, "c": -0.052}, "volume_above_measured_percent": -1.6, "magnetic_order": "antiferromagnetic, undecided", "vCPU_hours": 3.3, "longest_run": "Our DFT code, r²SCAN0 single point (20 atoms, 32 k-points, spin-polarised): 3.0 min on 16 vCPUs (AMD EPYC)"}, {"method": "r²SCANh", "program": "our DFT code", "values": {"volume": 10.28, "a": 5.091, "c": 13.743}, "minus_measured": {"volume": -0.09, "a": -0.018, "c": -0.024}, "volume_above_measured_percent": -0.9, "magnetic_order": "antiferromagnetic, undecided", "vCPU_hours": 2.6, "longest_run": "Our DFT code, r²SCAN single point (20 atoms, 256 k-points, spin-polarised): 2.6 min on 4 vCPUs (AMD EPYC 7R43)"}]}, "without_a_value": [{"methods": ["r²SCAN in ABINIT"]}, {"methods": ["SCAN in VASP"], "why": "Our set-up doesn't run it."}, {"methods": ["r²SCAN-L in VASP"], "why": "Our set-up doesn't run it."}, {"methods": ["OFR2 in VASP"], "why": "Our set-up doesn't run it."}]}